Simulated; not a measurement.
{"formula": "LaSb", "space_group": "Fm-3m", "property": "cell", "units": {"volume": "Å³ per atom", "a": "Å"}, "notes": ["The measured volume is a single paper's, mostly at room temperature, and other papers' can differ from it by 1 or 2%.", "A calculated cell leaves out zero-point and thermal expansion, unless its method names them.", "The starting structure is a measured one from the Crystallography Open Database, with 2 atoms in the primitive cell.", "A method without structure_from relaxed the crystal itself. Its time sums all of its runs on this crystal, with any search of magnetic orders. A method with structure_from starts from that ground state, whose runs its time leaves out, and so does one with relaxed_again_from, which then relaxes the crystal by its own method. Runs on elements and free atoms, which many crystals share, are mostly left out too. Machines differ, so like runs' times can differ severalfold. K-points are counted before symmetry."], "measured": [{"quantity": "volume", "value": 34.17, "conditions": "at an unlisted temperature", "source": "Abdusalyamova et al., Journal of the Less-Common Metals 166, 221, 1990; COD 1537613"}, {"quantity": "a", "value": 6.49, "conditions": "at an unlisted temperature", "source": "Abdusalyamova et al., Journal of the Less-Common Metals 166, 221, 1990; COD 1537613"}], "calculated": {"the local density approximation": [{"method": "LDA", "program": "our DFT code", "values": {"volume": 32.78, "a": 6.401}, "minus_measured": {"volume": -1.39, "a": -0.089}, "volume_above_measured_percent": -4.1, "vCPU_hours": 0.039, "longest_run": "Our DFT code, LDA relaxation (2 atoms, 11×11×11 k-mesh, 5 steps): 10 s on 4 vCPUs (Intel Xeon)"}], "GGAs": [{"method": "AM05", "program": "VASP 6.6.1", "values": {"volume": 33.69, "a": 6.46}, "minus_measured": {"volume": -0.48, "a": -0.03}, "volume_above_measured_percent": -1.4}, {"method": "BLYP", "program": "our DFT code", "values": {"volume": 37.19, "a": 6.676}, "minus_measured": {"volume": 3.02, "a": 0.186}, "volume_above_measured_percent": 8.8, "vCPU_hours": 0.03, "longest_run": "Our DFT code, BLYP relaxation (2 atoms, 11×11×11 k-mesh, 6 steps): 11 s on 4 vCPUs (AMD EPYC)"}, {"method": "PBE", "program": "VASP 6.6.1", "values": {"volume": 35.11, "a": 6.549}, "minus_measured": {"volume": 0.94, "a": 0.059}, "volume_above_measured_percent": 2.7}, {"method": "PBE", "program": "our DFT code", "values": {"volume": 35.12, "a": 6.549}, "minus_measured": {"volume": 0.95, "a": 0.059}, "volume_above_measured_percent": 2.8, "vCPU_hours": 0.032, "longest_run": "Our DFT code, PBE relaxation (2 atoms, 14×14×14 k-mesh, 4 steps): 10 s on 4 vCPUs (Intel Xeon)"}, {"method": "PBEsol", "program": "our DFT code", "values": {"volume": 33.58, "a": 6.452}, "minus_measured": {"volume": -0.59, "a": -0.038}, "volume_above_measured_percent": -1.7, "vCPU_hours": 0.033, "longest_run": "Our DFT code, PBEsol single point (2 atoms, 9×9×9 k-mesh, spin-polarised, light settings): 6 s on 4 vCPUs (Intel Xeon)"}, {"method": "PBEsol", "program": "VASP 6.6.1", "values": {"volume": 33.57, "a": 6.452}, "minus_measured": {"volume": -0.6, "a": -0.038}, "volume_above_measured_percent": -1.8}, {"method": "revPBE", "program": "our DFT code", "values": {"volume": 35.84, "a": 6.594}, "minus_measured": {"volume": 1.67, "a": 0.104}, "volume_above_measured_percent": 4.9, "vCPU_hours": 0.023, "longest_run": "Our DFT code, revPBE relaxation (2 atoms, 11×11×11 k-mesh, 5 steps): 5 s on 4 vCPUs (AMD EPYC)"}, {"method": "RPBE", "program": "our DFT code", "values": {"volume": 36.13, "a": 6.612}, "minus_measured": {"volume": 1.96, "a": 0.122}, "volume_above_measured_percent": 5.7, "vCPU_hours": 0.027, "longest_run": "Our DFT code, RPBE relaxation (2 atoms, 11×11×11 k-mesh, 5 steps): 6 s on 4 vCPUs (AMD EPYC)"}], "GGAs with dispersion forces": [{"method": "BEEF-vdW", "program": "VASP 6.6.1", "values": {"volume": 35.73, "a": 6.587}, "minus_measured": {"volume": 1.56, "a": 0.097}, "volume_above_measured_percent": 4.6}, {"method": "optB86b-vdW", "program": "VASP 6.6.1", "values": {"volume": 34.29, "a": 6.497}, "minus_measured": {"volume": 0.12, "a": 0.007}, "volume_above_measured_percent": 0.3}, {"method": "optB88-vdW", "program": "VASP 6.6.1", "values": {"volume": 34.92, "a": 6.537}, "minus_measured": {"volume": 0.75, "a": 0.047}, "volume_above_measured_percent": 2.2}, {"method": "PBE+D3", "program": "our DFT code", "values": {"volume": 33.79, "a": 6.466}, "minus_measured": {"volume": -0.38, "a": -0.024}, "volume_above_measured_percent": -1.1, "vCPU_hours": 0.028, "longest_run": "Our DFT code, PBE+D3 relaxation (2 atoms, 11×11×11 k-mesh, 7 steps): 6 s on 4 vCPUs (AMD EPYC)"}, {"method": "rev-vdW-DF2", "program": "VASP 6.6.1", "values": {"volume": 34.42, "a": 6.506}, "minus_measured": {"volume": 0.25, "a": 0.016}, "volume_above_measured_percent": 0.7}, {"method": "revPBE+D3", "program": "our DFT code", "values": {"volume": 33.38, "a": 6.439}, "minus_measured": {"volume": -0.79, "a": -0.051}, "volume_above_measured_percent": -2.3, "vCPU_hours": 0.027, "longest_run": "Our DFT code, revPBE+D3 relaxation (2 atoms, 11×11×11 k-mesh, 6 steps): 6 s on 4 vCPUs (AMD EPYC)"}, {"method": "rVV10", "program": "VASP 6.6.1", "values": {"volume": 35.79, "a": 6.591}, "minus_measured": {"volume": 1.62, "a": 0.101}, "volume_above_measured_percent": 4.8}, {"method": "vdW-DF-cx", "program": "VASP 6.6.1", "values": {"volume": 33.79, "a": 6.466}, "minus_measured": {"volume": -0.38, "a": -0.024}, "volume_above_measured_percent": -1.1}, {"method": "vdW-DF2", "program": "VASP 6.6.1", "values": {"volume": 38.04, "a": 6.726}, "minus_measured": {"volume": 3.87, "a": 0.236}, "volume_above_measured_percent": 11.3}, {"method": "vdW-DF3-opt2", "program": "VASP 6.6.1", "values": {"volume": 34.26, "a": 6.496}, "minus_measured": {"volume": 0.09, "a": 0.006}, "volume_above_measured_percent": 0.3}], "meta-GGAs": [{"method": "LAK", "program": "VASP 6.6.1", "values": {"volume": 37.08, "a": 6.669}, "minus_measured": {"volume": 2.91, "a": 0.179}, "volume_above_measured_percent": 8.5}, {"method": "MS2", "program": "VASP 6.6.1", "values": {"volume": 34.26, "a": 6.496}, "minus_measured": {"volume": 0.09, "a": 0.006}, "volume_above_measured_percent": 0.3}, {"method": "revTPSS", "program": "VASP 6.6.1", "values": {"volume": 34.36, "a": 6.502}, "minus_measured": {"volume": 0.19, "a": 0.012}, "volume_above_measured_percent": 0.6}, {"method": "r²SCAN", "program": "our DFT code", "values": {"volume": 35.34, "a": 6.563}, "minus_measured": {"volume": 1.17, "a": 0.073}, "volume_above_measured_percent": 3.4, "vCPU_hours": 0.052, "longest_run": "Our DFT code, r²SCAN relaxation (2 atoms, 14×14×14 k-mesh, 2 steps): 12 s on 4 vCPUs (Intel Xeon)"}, {"method": "r²SCAN", "program": "VASP 6.6.1", "values": {"volume": 35.34, "a": 6.563}, "minus_measured": {"volume": 1.17, "a": 0.073}, "volume_above_measured_percent": 3.4}, {"method": "r²SCAN", "program": "ABINIT 10.8.3", "values": {"volume": 35.39, "a": 6.566}, "minus_measured": {"volume": 1.22, "a": 0.076}, "volume_above_measured_percent": 3.6}, {"method": "r²SCAN+D3", "program": "our DFT code", "values": {"volume": 34.75, "a": 6.527}, "minus_measured": {"volume": 0.58, "a": 0.037}, "volume_above_measured_percent": 1.7, "vCPU_hours": 0.047, "longest_run": "Our DFT code, r²SCAN+D3 relaxation (2 atoms, 11×11×11 k-mesh, 5 steps): 15 s on 4 vCPUs (Intel Xeon)"}, {"method": "r²SCAN+D4", "program": "our DFT code", "values": {"volume": 35.0, "a": 6.542}, "minus_measured": {"volume": 0.83, "a": 0.052}, "volume_above_measured_percent": 2.4, "vCPU_hours": 0.04, "longest_run": "Our DFT code, r²SCAN+D4 relaxation (2 atoms, 15×15×15 k-mesh, 2 steps): 7 s on 4 vCPUs (AMD EPYC)"}, {"method": "r²SCAN+rVV10", "program": "our DFT code", "values": {"volume": 34.84, "a": 6.532}, "minus_measured": {"volume": 0.67, "a": 0.042}, "volume_above_measured_percent": 1.9, "vCPU_hours": 0.089, "longest_run": "Our DFT code, r²SCAN+rVV10 single point (2 atoms, 5×5×5 k-mesh, spin-polarised): 18 s on 4 vCPUs (Intel Xeon)"}, {"method": "SCAN", "program": "VASP 6.6.1", "values": {"volume": 34.96, "a": 6.539}, "minus_measured": {"volume": 0.79, "a": 0.049}, "volume_above_measured_percent": 2.3}], "hybrid functionals": [{"method": "B3LYP", "program": "our DFT code", "values": {"volume": 36.53, "a": 6.636}, "minus_measured": {"volume": 2.36, "a": 0.146}, "volume_above_measured_percent": 6.9, "vCPU_hours": 0.71, "longest_run": "Our DFT code, B3LYP relaxation (2 atoms, 9×9×9 k-mesh, 5 steps): 2.3 min on 16 vCPUs (AMD EPYC)"}, {"method": "HSE06", "program": "our DFT code", "values": {"volume": 34.87, "a": 6.534}, "minus_measured": {"volume": 0.7, "a": 0.044}, "volume_above_measured_percent": 2.0, "vCPU_hours": 1.6, "longest_run": "Our DFT code, HSE06 relaxation (2 atoms, 9×9×9 k-mesh, 4 steps): 5.8 min on 16 vCPUs (AMD EPYC)"}, {"method": "HSE06", "program": "VASP 6.6.1", "values": {"volume": 34.85, "a": 6.533}, "minus_measured": {"volume": 0.68, "a": 0.043}, "volume_above_measured_percent": 2.0}, {"method": "HSE06+D3", "program": "our DFT code", "values": {"volume": 33.02, "a": 6.416}, "minus_measured": {"volume": -1.15, "a": -0.074}, "volume_above_measured_percent": -3.4, "vCPU_hours": 0.45, "longest_run": "Our DFT code, HSE06+D3 relaxation (2 atoms, 9×9×9 k-mesh, 5 steps): 86 s on 16 vCPUs (AMD EPYC)"}, {"method": "HSEsol", "program": "our DFT code", "values": {"volume": 33.9, "a": 6.473}, "minus_measured": {"volume": -0.27, "a": -0.017}, "volume_above_measured_percent": -0.8, "vCPU_hours": 0.47, "longest_run": "Our DFT code, HSEsol relaxation (2 atoms, 9×9×9 k-mesh, 5 steps): 97 s on 16 vCPUs (AMD EPYC)"}, {"method": "PBE0", "program": "our DFT code", "values": {"volume": 34.92, "a": 6.537}, "minus_measured": {"volume": 0.75, "a": 0.047}, "volume_above_measured_percent": 2.2, "vCPU_hours": 0.36, "longest_run": "Our DFT code, PBE0 relaxation (2 atoms, 9×9×9 k-mesh, 4 steps): 71 s on 16 vCPUs (AMD EPYC)"}, {"method": "r²SCAN0", "program": "our DFT code", "values": {"volume": 35.18, "a": 6.553}, "minus_measured": {"volume": 1.01, "a": 0.063}, "volume_above_measured_percent": 3.0, "vCPU_hours": 0.55, "longest_run": "Our DFT code, r²SCAN0 relaxation (2 atoms, 9×9×9 k-mesh, 4 steps): 1.8 min on 16 vCPUs (AMD EPYC)"}, {"method": "r²SCANh", "program": "our DFT code", "values": {"volume": 35.25, "a": 6.558}, "minus_measured": {"volume": 1.08, "a": 0.068}, "volume_above_measured_percent": 3.2, "vCPU_hours": 0.46, "longest_run": "Our DFT code, r²SCANh relaxation (2 atoms, 9×9×9 k-mesh, 4 steps): 94 s on 16 vCPUs (AMD EPYC)"}]}, "without_a_value": [{"methods": ["r²SCAN-L in VASP"], "why": "Our set-up doesn't run it."}, {"methods": ["OFR2 in VASP"], "why": "Our set-up doesn't run it."}]}